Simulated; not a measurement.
{"formula": "SnCl2", "space_group": "Pnma", "property": "cell", "units": {"volume": "Å³ per atom", "a": "Å", "b": "Å", "c": "Å"}, "notes": ["The measured volume is a single paper's, mostly at room temperature, and other papers' can differ from it by 1 or 2%.", "A calculated cell leaves out zero-point and thermal expansion, unless its method names them.", "The starting structure is a measured one from the Crystallography Open Database, with 12 atoms in the primitive cell.", "A method without structure_from relaxed the crystal itself. Its time sums all of its runs on this crystal, with any search of magnetic orders. A method with structure_from starts from that ground state, whose runs its time leaves out, and so does one with relaxed_again_from, which then relaxes the crystal by its own method. Runs on elements and free atoms, which many crystals share, are mostly left out too. Machines differ, so like runs' times can differ severalfold. K-points are counted before symmetry."], "notes_on_several_methods": [{"methods": ["MACE-MPA-0 (a learned potential that was trained on PBE), at its own relaxed structure and not DFT's", "PET-MAD (a learned potential that was trained on r²SCAN), at its own relaxed structure and not DFT's", "PET-OMat (a learned potential that was trained on PBE), at its own relaxed structure and not DFT's", "PET-OMATPES (a learned potential that was trained on r²SCAN), at its own relaxed structure and not DFT's"], "note": "If its parts are held together only weakly, the volume can be far off, since the energy then changes little with the gaps between them and no potential has dispersion."}], "caution": "Some of these results are doubtful; see the notes after them.", "measured": [{"quantity": "volume", "value": 26.49, "conditions": "at an unlisted temperature", "source": "Acta Crystallographica 14, 1002, 1961; COD 2310517"}, {"quantity": "a", "value": 7.793, "conditions": "at an unlisted temperature", "source": "Acta Crystallographica 14, 1002, 1961; COD 2310517"}, {"quantity": "b", "value": 4.43, "conditions": "at an unlisted temperature", "source": "Acta Crystallographica 14, 1002, 1961; COD 2310517"}, {"quantity": "c", "value": 9.207, "conditions": "at an unlisted temperature", "source": "Acta Crystallographica 14, 1002, 1961; COD 2310517"}], "calculated": {"learned potentials": [{"method": "MACE-MPA-0 (a learned potential that was trained on PBE), at its own relaxed structure and not DFT's", "program": "UPET 0.3.1; MACE 0.3.16; ASE 3.30", "calculation": "a look by learned potentials", "values": {"volume": 30.85}, "minus_measured": {"volume": 4.36}, "vCPU_hours": 0.57, "longest_run": "The learned potentials MACE-MPA-0, PET-MAD, PET-OMat and PET-OMATPES, relaxation in each (20 atoms): 76 s on 4 vCPUs (AMD EPYC)", "time_is_shared_with": ["PET-MAD", "PET-OMATPES", "PET-OMat"]}, {"method": "PET-MAD (a learned potential that was trained on r²SCAN), at its own relaxed structure and not DFT's", "program": "UPET 0.3.1; MACE 0.3.16; ASE 3.30", "calculation": "a look by learned potentials", "values": {"volume": 27.74}, "minus_measured": {"volume": 1.25}, "vCPU_hours": 0.57, "longest_run": "The learned potentials MACE-MPA-0, PET-MAD, PET-OMat and PET-OMATPES, relaxation in each (20 atoms): 76 s on 4 vCPUs (AMD EPYC)", "time_is_shared_with": ["PET-OMATPES", "PET-OMat", "MACE-MPA-0"]}, {"method": "PET-OMat (a learned potential that was trained on PBE), at its own relaxed structure and not DFT's", "program": "UPET 0.3.1; MACE 0.3.16; ASE 3.30", "calculation": "a look by learned potentials", "values": {"volume": 30.79}, "minus_measured": {"volume": 4.3}, "vCPU_hours": 0.57, "longest_run": "The learned potentials MACE-MPA-0, PET-MAD, PET-OMat and PET-OMATPES, relaxation in each (20 atoms): 76 s on 4 vCPUs (AMD EPYC)", "time_is_shared_with": ["PET-MAD", "PET-OMATPES", "MACE-MPA-0"]}, {"method": "PET-OMATPES (a learned potential that was trained on r²SCAN), at its own relaxed structure and not DFT's", "program": "UPET 0.3.1; MACE 0.3.16; ASE 3.30", "calculation": "a look by learned potentials", "values": {"volume": 27.69}, "minus_measured": {"volume": 1.2}, "vCPU_hours": 0.57, "longest_run": "The learned potentials MACE-MPA-0, PET-MAD, PET-OMat and PET-OMATPES, relaxation in each (20 atoms): 76 s on 4 vCPUs (AMD EPYC)", "time_is_shared_with": ["PET-MAD", "PET-OMat", "MACE-MPA-0"]}], "the local density approximation": [{"method": "LDA", "program": "our DFT code", "values": {"volume": 23.86, "a": 7.476, "b": 4.286, "c": 8.936}, "minus_measured": {"volume": -2.63, "a": -0.317, "b": -0.144, "c": -0.271}, "volume_above_measured_percent": -9.9, "vCPU_hours": 0.13, "longest_run": "Our DFT code, LDA relaxation (12 atoms, 36 k-points, 9 steps): 31 s on 4 vCPUs (AMD EPYC)"}], "GGAs": [{"method": "AM05", "program": "VASP 6.6.1", "caution": "Some of these results are doubtful; see the notes after them.", "values": {"volume": 45.0}, "minus_measured": {"volume": 18.51}, "volume_above_measured_percent": 69.9}, {"method": "BLYP", "program": "our DFT code", "caution": "Some of these results are doubtful; see the notes after them.", "values": {"volume": 53.34}, "minus_measured": {"volume": 26.85}, "volume_above_measured_percent": 101.4, "vCPU_hours": 0.39, "longest_run": "Our DFT code, BLYP relaxation, unconverged (12 atoms, 36 k-points, 30 steps): 3.2 min on 4 vCPUs (Intel Xeon)"}, {"method": "PBE", "program": "VASP 6.6.1", "values": {"volume": 30.85, "a": 8.134, "b": 4.293, "c": 10.602}, "minus_measured": {"volume": 4.36, "a": 0.341, "b": -0.137, "c": 1.395}, "volume_above_measured_percent": 16.5}, {"method": "PBE", "program": "our DFT code", "values": {"volume": 30.91, "a": 8.131, "b": 4.297, "c": 10.617}, "minus_measured": {"volume": 4.42, "a": 0.338, "b": -0.133, "c": 1.41}, "volume_above_measured_percent": 16.7, "vCPU_hours": 0.23, "longest_run": "Our DFT code, PBE relaxation (12 atoms, 36 k-points, 17 steps): 93 s on 4 vCPUs (Intel Xeon)"}, {"method": "PBEsol", "program": "our DFT code", "values": {"volume": 25.58, "a": 7.685, "b": 4.311, "c": 9.265}, "minus_measured": {"volume": -0.91, "a": -0.108, "b": -0.119, "c": 0.058}, "volume_above_measured_percent": -3.4, "vCPU_hours": 0.11, "longest_run": "Our DFT code, PBEsol relaxation (12 atoms, 36 k-points, 11 steps): 37 s on 4 vCPUs (AMD EPYC)"}, {"method": "PBEsol", "program": "VASP 6.6.1", "values": {"volume": 25.6, "a": 7.69, "b": 4.308, "c": 9.273}, "minus_measured": {"volume": -0.89, "a": -0.103, "b": -0.122, "c": 0.066}, "volume_above_measured_percent": -3.3}, {"method": "revPBE", "program": "our DFT code", "caution": "Some of these results are doubtful; see the notes after them.", "values": {"volume": 44.65}, "minus_measured": {"volume": 18.16}, "volume_above_measured_percent": 68.6, "vCPU_hours": 0.39, "longest_run": "Our DFT code, revPBE relaxation (12 atoms, 20 k-points, 24 steps): 2.5 min on 4 vCPUs (AMD EPYC)"}, {"method": "RPBE", "program": "our DFT code", "caution": "Some of these results are doubtful; see the notes after them.", "values": {"volume": 41.58, "a": 10.609, "b": 4.283, "c": 10.981}, "minus_measured": {"volume": 15.09, "a": 2.816, "b": -0.147, "c": 1.774}, "volume_above_measured_percent": 57.0, "vCPU_hours": 0.25, "longest_run": "Our DFT code, RPBE relaxation, unconverged (12 atoms, 36 k-points, 30 steps): 2.1 min on 4 vCPUs (AMD EPYC)"}], "GGAs with dispersion forces": [{"method": "BEEF-vdW", "program": "VASP 6.6.1", "values": {"volume": 31.05, "a": 8.381, "b": 4.362, "c": 10.191}, "minus_measured": {"volume": 4.56, "a": 0.588, "b": -0.068, "c": 0.984}, "volume_above_measured_percent": 17.2}, {"method": "optB86b-vdW", "program": "VASP 6.6.1", "values": {"volume": 25.87, "a": 7.712, "b": 4.375, "c": 9.203}, "minus_measured": {"volume": -0.62, "a": -0.081, "b": -0.055, "c": -0.004}, "volume_above_measured_percent": -2.3}, {"method": "optB88-vdW", "program": "VASP 6.6.1", "values": {"volume": 26.38, "a": 7.773, "b": 4.401, "c": 9.255}, "minus_measured": {"volume": -0.11, "a": -0.02, "b": -0.029, "c": 0.048}, "volume_above_measured_percent": -0.4}, {"method": "PBE+D3", "program": "our DFT code", "values": {"volume": 26.1, "a": 7.737, "b": 4.378, "c": 9.247}, "minus_measured": {"volume": -0.39, "a": -0.056, "b": -0.052, "c": 0.04}, "volume_above_measured_percent": -1.5, "vCPU_hours": 0.092, "longest_run": "Our DFT code, PBE+D3 relaxation (12 atoms, 36 k-points, 10 steps): 36 s on 4 vCPUs (AMD EPYC)"}, {"method": "rev-vdW-DF2", "program": "VASP 6.6.1", "values": {"volume": 26.1, "a": 7.743, "b": 4.38, "c": 9.236}, "minus_measured": {"volume": -0.39, "a": -0.05, "b": -0.05, "c": 0.029}, "volume_above_measured_percent": -1.5}, {"method": "revPBE+D3", "program": "our DFT code", "values": {"volume": 25.79, "a": 7.682, "b": 4.408, "c": 9.141}, "minus_measured": {"volume": -0.7, "a": -0.111, "b": -0.022, "c": -0.066}, "volume_above_measured_percent": -2.6, "vCPU_hours": 0.17, "longest_run": "Our DFT code, revPBE+D3 relaxation (12 atoms, 36 k-points, 10 steps): 33 s on 4 vCPUs (AMD EPYC)"}, {"method": "rVV10", "program": "VASP 6.6.1", "values": {"volume": 26.37, "a": 7.744, "b": 4.44, "c": 9.203}, "minus_measured": {"volume": -0.12, "a": -0.049, "b": 0.01, "c": -0.004}, "volume_above_measured_percent": -0.4}, {"method": "vdW-DF-cx", "program": "VASP 6.6.1", "values": {"volume": 25.38, "a": 7.652, "b": 4.351, "c": 9.149}, "minus_measured": {"volume": -1.11, "a": -0.141, "b": -0.079, "c": -0.058}, "volume_above_measured_percent": -4.2}, {"method": "vdW-DF2", "program": "VASP 6.6.1", "values": {"volume": 29.3, "a": 8.103, "b": 4.526, "c": 9.586}, "minus_measured": {"volume": 2.81, "a": 0.31, "b": 0.096, "c": 0.379}, "volume_above_measured_percent": 10.6}, {"method": "vdW-DF3-opt2", "program": "VASP 6.6.1", "values": {"volume": 25.72, "a": 7.691, "b": 4.376, "c": 9.17}, "minus_measured": {"volume": -0.77, "a": -0.102, "b": -0.054, "c": -0.037}, "volume_above_measured_percent": -2.9}], "meta-GGAs": [{"method": "LAK", "program": "VASP 6.6.1", "values": {"volume": 28.36, "a": 8.102, "b": 4.435, "c": 9.473}, "minus_measured": {"volume": 1.87, "a": 0.309, "b": 0.005, "c": 0.266}, "volume_above_measured_percent": 7.1}, {"method": "MS2", "program": "VASP 6.6.1", "values": {"volume": 26.78, "a": 7.772, "b": 4.406, "c": 9.385}, "minus_measured": {"volume": 0.29, "a": -0.021, "b": -0.024, "c": 0.178}, "volume_above_measured_percent": 1.1}, {"method": "r²SCAN", "program": "our DFT code", "values": {"volume": 27.87, "a": 8.062, "b": 4.284, "c": 9.683}, "minus_measured": {"volume": 1.38, "a": 0.269, "b": -0.146, "c": 0.476}, "volume_above_measured_percent": 5.2, "vCPU_hours": 0.28, "longest_run": "Our DFT code, r²SCAN relaxation (12 atoms, 36 k-points, 9 steps): 71 s on 4 vCPUs (Intel Xeon)"}, {"method": "r²SCAN", "program": "VASP 6.6.1", "values": {"volume": 27.8, "a": 8.043, "b": 4.296, "c": 9.655}, "minus_measured": {"volume": 1.31, "a": 0.25, "b": -0.134, "c": 0.448}, "volume_above_measured_percent": 5.0}, {"method": "r²SCAN", "program": "ABINIT 10.8.3", "values": {"volume": 27.68, "a": 8.023, "b": 4.308, "c": 9.612}, "minus_measured": {"volume": 1.19, "a": 0.23, "b": -0.122, "c": 0.405}, "volume_above_measured_percent": 4.5}, {"method": "r²SCAN+D3", "program": "our DFT code", "values": {"volume": 26.61, "a": 7.894, "b": 4.306, "c": 9.394}, "minus_measured": {"volume": 0.12, "a": 0.101, "b": -0.124, "c": 0.187}, "volume_above_measured_percent": 0.5, "vCPU_hours": 0.26, "longest_run": "Our DFT code, r²SCAN+D3 relaxation (12 atoms, 36 k-points, 10 steps): 80 s on 4 vCPUs (Intel Xeon)"}, {"method": "r²SCAN+D4", "program": "our DFT code", "values": {"volume": 26.9, "a": 7.941, "b": 4.307, "c": 9.437}, "minus_measured": {"volume": 0.41, "a": 0.148, "b": -0.123, "c": 0.23}, "volume_above_measured_percent": 1.5, "vCPU_hours": 0.32, "longest_run": "Our DFT code, r²SCAN+D4 relaxation (12 atoms, 36 k-points, 10 steps): 77 s on 4 vCPUs (Intel Xeon)"}, {"method": "r²SCAN+rVV10", "program": "our DFT code", "values": {"volume": 26.19, "a": 7.828, "b": 4.315, "c": 9.305}, "minus_measured": {"volume": -0.3, "a": 0.035, "b": -0.115, "c": 0.098}, "volume_above_measured_percent": -1.1, "vCPU_hours": 0.35, "longest_run": "Our DFT code, r²SCAN+rVV10 single point (12 atoms, 36 k-points, spin-polarised): 48 s on 4 vCPUs (Intel Xeon)"}, {"method": "SCAN", "program": "VASP 6.6.1", "values": {"volume": 27.09, "a": 7.968, "b": 4.311, "c": 9.462}, "minus_measured": {"volume": 0.6, "a": 0.175, "b": -0.119, "c": 0.255}, "volume_above_measured_percent": 2.3}], "hybrid functionals": [{"method": "B3LYP", "program": "our DFT code", "caution": "Some of these results are doubtful; see the notes after them.", "values": {"volume": 35.36, "a": 8.424, "b": 4.329, "c": 11.634}, "minus_measured": {"volume": 8.87, "a": 0.631, "b": -0.101, "c": 2.427}, "volume_above_measured_percent": 33.5, "vCPU_hours": 2.4, "longest_run": "Our DFT code, B3LYP relaxation (12 atoms, 8 k-points, 14 steps): 5.8 min on 16 vCPUs (Intel Xeon)"}, {"method": "HSE06", "program": "our DFT code", "values": {"volume": 30.18, "a": 8.203, "b": 4.27, "c": 10.339}, "minus_measured": {"volume": 3.69, "a": 0.41, "b": -0.16, "c": 1.132}, "volume_above_measured_percent": 13.9, "vCPU_hours": 3.6, "longest_run": "Our DFT code, HSE06 relaxation (12 atoms, 8 k-points, 9 steps): 8.8 min on 16 vCPUs (AMD EPYC)"}, {"method": "HSE06", "program": "VASP 6.6.1", "values": {"volume": 29.66, "a": 8.154, "b": 4.274, "c": 10.214}, "minus_measured": {"volume": 3.17, "a": 0.361, "b": -0.156, "c": 1.007}, "volume_above_measured_percent": 12.0}, {"method": "HSE06+D3", "program": "our DFT code", "values": {"volume": 25.66, "a": 7.735, "b": 4.331, "c": 9.193}, "minus_measured": {"volume": -0.83, "a": -0.058, "b": -0.099, "c": -0.014}, "volume_above_measured_percent": -3.1, "vCPU_hours": 1.0, "longest_run": "Our DFT code, HSE06+D3 relaxation (12 atoms, 12 k-points, 6 steps): 1.9 min on 16 vCPUs (AMD EPYC)"}, {"method": "HSEsol", "program": "our DFT code", "values": {"volume": 26.46, "a": 7.827, "b": 4.275, "c": 9.491}, "minus_measured": {"volume": -0.03, "a": 0.034, "b": -0.155, "c": 0.284}, "volume_above_measured_percent": -0.1, "vCPU_hours": 2.6, "longest_run": "Our DFT code, HSEsol relaxation (12 atoms, 8 k-points, 8 steps): 7.6 min on 16 vCPUs (AMD EPYC)"}, {"method": "PBE0", "program": "our DFT code", "values": {"volume": 29.96, "a": 8.176, "b": 4.272, "c": 10.293}, "minus_measured": {"volume": 3.47, "a": 0.383, "b": -0.158, "c": 1.086}, "volume_above_measured_percent": 13.1, "vCPU_hours": 2.5, "longest_run": "Our DFT code, PBE0 relaxation (12 atoms, 8 k-points, 12 steps): 6.6 min on 16 vCPUs (Intel Xeon)"}, {"method": "r²SCAN0", "program": "our DFT code", "values": {"volume": 28.16, "a": 8.108, "b": 4.27, "c": 9.76}, "minus_measured": {"volume": 1.67, "a": 0.315, "b": -0.16, "c": 0.553}, "volume_above_measured_percent": 6.3, "vCPU_hours": 1.5, "longest_run": "Our DFT code, r²SCAN0 relaxation (12 atoms, 8 k-points, 8 steps): 3.4 min on 16 vCPUs (Intel Xeon)"}, {"method": "r²SCANh", "program": "our DFT code", "values": {"volume": 28.09, "a": 8.081, "b": 4.279, "c": 9.746}, "minus_measured": {"volume": 1.6, "a": 0.288, "b": -0.151, "c": 0.539}, "volume_above_measured_percent": 6.0, "vCPU_hours": 0.93, "longest_run": "Our DFT code, r²SCANh relaxation (12 atoms, 8 k-points, 6 steps): 80 s on 16 vCPUs (AMD EPYC)"}]}, "without_a_value": [{"methods": ["revTPSS in VASP"], "why": "Our set-up doesn't run it."}, {"methods": ["r²SCAN-L in VASP"], "why": "Our set-up doesn't run it."}, {"methods": ["OFR2 in VASP"], "why": "Our set-up doesn't run it."}], "notes_on_the_results": {"notes_on_several_methods": [{"methods": ["AM05", "BLYP", "revPBE", "RPBE", "B3LYP"], "note": "Its relaxation moved far from the starting structure, so its bonding may differ from the real crystal's."}, {"methods": ["AM05", "BLYP", "revPBE", "RPBE", "B3LYP"], "note": "Its layers, chains or molecules are all but unbound in this functional, so its volume probably depends on where the relaxation stopped."}]}}